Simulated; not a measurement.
{"formula": "TbPO4", "space_group": "I4_1/amd", "property": "magnetic order and moments", "units": {}, "notes": ["A real order can be non-collinear, or repeat over a longer distance than any of the few arrangements that are calculated.", "A calculated order is given here only by its sort, so an antiferromagnetic one may have another pattern than the measured one.", "The measured volume is a single paper's, mostly at room temperature, and other papers' can differ from it by 1 or 2%.", "The starting structure is a measured one from the Crystallography Open Database, with 12 atoms in the primitive cell.", "Our PAW files hold the 4f electrons of Tb in the core, as those of a trivalent ion, so its 4f moments and levels are left out unless a method treats that shell by name.", "A method without structure_from relaxed the crystal itself. Its time sums all of its runs on this crystal, with any search of magnetic orders. A method with structure_from starts from that ground state, whose runs its time leaves out, and so does one with relaxed_again_from, which then relaxes the crystal by its own method. Runs on elements and free atoms, which many crystals share, are mostly left out too. Machines differ, so like runs' times can differ severalfold. K-points are counted before symmetry."], "measured": [{"quantity": "magnetic order", "value": "antiferromagnetic", "conditions": "in a phase distorted from the tetragonal one, by optical absorption spectroscopy, on a single crystal, at low temperature", "source": "Böhm et al., Physica Status Solidi (b), 1972", "remark": "The calculation holds the 4f electrons of Tb in the core, and so leaves out their moments."}], "calculated": {"the local density approximation": [{"method": "LDA, among collinear orders", "program": "our DFT code", "values": {"magnetic order": "none"}, "volume_above_measured_percent": -4.0, "vCPU_hours": 0.053, "longest_run": "Our DFT code, LDA relaxation (12 atoms, 4×4×4 k-mesh, 7 steps): 20 s on 4 vCPUs (AMD EPYC)"}], "GGAs": [{"method": "AM05, among collinear orders", "program": "VASP 6.6.1", "values": {"magnetic order": "none"}, "volume_above_measured_percent": -0.6}, {"method": "BLYP, among collinear orders", "program": "our DFT code", "values": {"magnetic order": "none"}, "volume_above_measured_percent": 5.1, "vCPU_hours": 0.064, "longest_run": "Our DFT code, BLYP relaxation (12 atoms, 4×4×4 k-mesh, 7 steps): 21 s on 4 vCPUs (AMD EPYC)"}, {"method": "PBE, among collinear orders", "program": "our DFT code", "values": {"magnetic order": "none"}, "volume_above_measured_percent": 2.5, "vCPU_hours": 0.081, "longest_run": "Our DFT code, PBE relaxation (12 atoms, 4×4×4 k-mesh, 7 steps): 37 s on 4 vCPUs (Intel Xeon)"}, {"method": "PBEsol, among collinear orders", "program": "our DFT code", "values": {"magnetic order": "none"}, "volume_above_measured_percent": -1.0, "vCPU_hours": 0.054, "longest_run": "Our DFT code, PBEsol relaxation (12 atoms, 4×4×4 k-mesh, 6 steps): 18 s on 4 vCPUs (AMD EPYC)"}, {"method": "revPBE, among collinear orders", "program": "our DFT code", "values": {"magnetic order": "none"}, "volume_above_measured_percent": 4.9, "vCPU_hours": 0.061, "longest_run": "Our DFT code, revPBE relaxation (12 atoms, 4×4×4 k-mesh, 7 steps): 22 s on 4 vCPUs (AMD EPYC)"}, {"method": "RPBE, among collinear orders", "program": "our DFT code", "values": {"magnetic order": "none"}, "volume_above_measured_percent": 5.7, "vCPU_hours": 0.059, "longest_run": "Our DFT code, RPBE relaxation (12 atoms, 4×4×4 k-mesh, 7 steps): 21 s on 4 vCPUs (AMD EPYC)"}], "GGAs with dispersion forces": [{"method": "BEEF-vdW, among collinear orders", "program": "VASP 6.6.1", "values": {"magnetic order": "none"}, "volume_above_measured_percent": 3.0}, {"method": "optB86b-vdW, among collinear orders", "program": "VASP 6.6.1", "values": {"magnetic order": "none"}, "volume_above_measured_percent": 0.1}, {"method": "optB88-vdW, among collinear orders", "program": "VASP 6.6.1", "values": {"magnetic order": "none"}, "volume_above_measured_percent": 0.8}, {"method": "PBE+D3, among collinear orders", "program": "our DFT code", "values": {"magnetic order": "none"}, "volume_above_measured_percent": 0.4, "vCPU_hours": 0.068, "longest_run": "Our DFT code, PBE+D3 single point (12 atoms, 4×4×4 k-mesh, spin-polarised): 19 s on 4 vCPUs (Intel Xeon)"}, {"method": "rev-vdW-DF2, among collinear orders", "program": "VASP 6.6.1", "values": {"magnetic order": "none"}, "volume_above_measured_percent": 0.2}, {"method": "revPBE+D3, among collinear orders", "program": "our DFT code", "values": {"magnetic order": "none"}, "volume_above_measured_percent": 0.5, "vCPU_hours": 0.063, "longest_run": "Our DFT code, revPBE+D3 relaxation (12 atoms, 4×4×4 k-mesh, 6 steps): 18 s on 4 vCPUs (AMD EPYC)"}, {"method": "rVV10, among collinear orders", "program": "VASP 6.6.1", "values": {"magnetic order": "none"}, "volume_above_measured_percent": 2.4}, {"method": "vdW-DF-cx, among collinear orders", "program": "VASP 6.6.1", "values": {"magnetic order": "none"}, "volume_above_measured_percent": -0.6}, {"method": "vdW-DF2, among collinear orders", "program": "VASP 6.6.1", "values": {"magnetic order": "none"}, "volume_above_measured_percent": 5.8}, {"method": "vdW-DF3-opt2, among collinear orders", "program": "VASP 6.6.1", "values": {"magnetic order": "none"}, "volume_above_measured_percent": -0.2}], "meta-GGAs": [{"method": "LAK, among collinear orders", "program": "VASP 6.6.1", "values": {"magnetic order": "none"}, "volume_above_measured_percent": 0.8}, {"method": "MS2, among collinear orders", "program": "VASP 6.6.1", "values": {"magnetic order": "none"}, "volume_above_measured_percent": -1.3}, {"method": "revTPSS, among collinear orders", "program": "VASP 6.6.1", "values": {"magnetic order": "none"}, "volume_above_measured_percent": 0.3}, {"method": "r²SCAN+D3, among collinear orders", "program": "our DFT code", "values": {"magnetic order": "none"}, "volume_above_measured_percent": -1.3, "vCPU_hours": 0.092, "longest_run": "Our DFT code, r²SCAN+D3 relaxation (12 atoms, 4×4×4 k-mesh, 7 steps): 28 s on 4 vCPUs (AMD EPYC)"}, {"method": "r²SCAN+D4, among collinear orders", "program": "our DFT code", "values": {"magnetic order": "none"}, "volume_above_measured_percent": -1.2, "vCPU_hours": 0.083, "longest_run": "Our DFT code, r²SCAN+D4 relaxation (12 atoms, 4×4×4 k-mesh, 5 steps): 27 s on 4 vCPUs (AMD EPYC)"}, {"method": "r²SCAN+rVV10, among collinear orders", "program": "our DFT code", "values": {"magnetic order": "none"}, "volume_above_measured_percent": -1.4, "vCPU_hours": 0.11, "longest_run": "Our DFT code, r²SCAN+rVV10 relaxation (12 atoms, 4×4×4 k-mesh, 6 steps): 23 s on 4 vCPUs (AMD EPYC)"}, {"method": "r²SCAN, among collinear orders", "program": "our DFT code", "values": {"magnetic order": "none"}, "volume_above_measured_percent": -0.5, "vCPU_hours": 0.067, "longest_run": "Our DFT code, r²SCAN single point with band energies (12 atoms, 4×4×4 k-mesh, bands at 61 k-points): 13 s on 4 vCPUs (Intel Xeon)"}, {"method": "r²SCAN, among collinear orders", "program": "VASP 6.6.1", "values": {"magnetic order": "none"}, "volume_above_measured_percent": -0.6}, {"method": "SCAN, among collinear orders", "program": "VASP 6.6.1", "values": {"magnetic order": "none"}, "volume_above_measured_percent": -1.6}], "hybrid functionals": [{"method": "B3LYP, among a few collinear orders from r²SCAN's search", "program": "our DFT code", "values": {"magnetic order": "none"}, "volume_above_measured_percent": 2.1, "vCPU_hours": 0.53, "longest_run": "Our DFT code, B3LYP relaxation (12 atoms, 3×3×3 k-mesh, 6 steps): 69 s on 16 vCPUs (Intel Xeon)"}, {"method": "HSE06+D3, among a few collinear orders from r²SCAN's search", "program": "our DFT code", "values": {"magnetic order": "none"}, "volume_above_measured_percent": -2.3, "vCPU_hours": 0.5, "longest_run": "Our DFT code, HSE06+D3 relaxation (12 atoms, 3×3×3 k-mesh, 4 steps): 58 s on 16 vCPUs (AMD EPYC)"}, {"method": "HSE06, among a few collinear orders from r²SCAN's search", "program": "our DFT code", "values": {"magnetic order": "none"}, "volume_above_measured_percent": -0.1, "vCPU_hours": 0.39, "longest_run": "Our DFT code, HSE06 relaxation (12 atoms, 3×3×3 k-mesh, 5 steps): 56 s on 16 vCPUs (Intel Xeon)"}, {"method": "HSEsol, among a few collinear orders from r²SCAN's search", "program": "our DFT code", "values": {"magnetic order": "none"}, "volume_above_measured_percent": -2.5, "vCPU_hours": 0.43, "longest_run": "Our DFT code, HSEsol relaxation (12 atoms, 3×3×3 k-mesh, 5 steps): 53 s on 16 vCPUs (Intel Xeon)"}, {"method": "PBE0, among a few collinear orders from r²SCAN's search", "program": "our DFT code", "values": {"magnetic order": "none"}, "volume_above_measured_percent": -0.2, "vCPU_hours": 0.52, "longest_run": "Our DFT code, PBE0 relaxation (12 atoms, 3×3×3 k-mesh, 6 steps): 63 s on 16 vCPUs (Intel Xeon)"}, {"method": "r²SCAN0, among a few collinear orders from r²SCAN's search", "program": "our DFT code", "values": {"magnetic order": "none"}, "volume_above_measured_percent": -1.8, "vCPU_hours": 0.54, "longest_run": "Our DFT code, r²SCAN0 relaxation (12 atoms, 3×3×3 k-mesh, 6 steps): 70 s on 16 vCPUs (Intel Xeon)"}, {"method": "r²SCANh, among a few collinear orders from r²SCAN's search", "program": "our DFT code", "values": {"magnetic order": "none"}, "volume_above_measured_percent": -1.0, "vCPU_hours": 0.53, "longest_run": "Our DFT code, r²SCANh relaxation (12 atoms, 3×3×3 k-mesh, 5 steps): 68 s on 16 vCPUs (Intel Xeon)"}]}, "without_a_value": [{"methods": ["OFR2 in VASP"], "why": "Our set-up doesn't run it."}, {"methods": ["r²SCAN-L in VASP"], "why": "Our set-up doesn't run it."}]}